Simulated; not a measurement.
{"formula": "LaRh2", "space_group": "Fd-3m", "property": "cell", "units": {"volume": "Å³ per atom", "a": "Å"}, "notes": ["The measured volume is a single paper's, mostly at room temperature, and other papers' can differ from it by 1 or 2%.", "A calculated cell leaves out zero-point and thermal expansion, unless its method names them.", "The starting structure is a measured one from the Crystallography Open Database, with 6 atoms in the primitive cell.", "Each ground state has the lowest of a few collinear magnetic orders, which needn't be the real crystal's.", "A method without structure_from relaxed the crystal itself. Its time sums all of its runs on this crystal, with any search of magnetic orders. A method with structure_from starts from that ground state, whose runs its time leaves out, and so does one with relaxed_again_from, which then relaxes the crystal by its own method. Runs on elements and free atoms, which many crystals share, are mostly left out too. Machines differ, so like runs' times can differ severalfold. K-points are counted before symmetry."], "measured": [{"quantity": "volume", "value": 18.49, "conditions": "at an unlisted temperature", "source": "Transactions of the Metallurgical Society of AIME 245, 1561, 1969; COD 1539384"}, {"quantity": "a", "value": 7.628, "conditions": "at an unlisted temperature", "source": "Transactions of the Metallurgical Society of AIME 245, 1561, 1969; COD 1539384"}], "calculated": {"learned potentials": [{"method": "MACE-MPA-0 (a learned potential that was trained on PBE), at its own relaxed structure and not DFT's", "program": "UPET 0.3.1; MACE 0.3.16; ASE 3.30", "calculation": "a look by learned potentials", "values": {"volume": 19.19}, "minus_measured": {"volume": 0.7}, "vCPU_hours": 0.26, "longest_run": "The learned potentials MACE-MPA-0, PET-MAD, PET-OMat and PET-OMATPES, relaxation in each (4 atoms): 41 s on 4 vCPUs (AMD EPYC)", "time_is_shared_with": ["PET-MAD", "PET-OMATPES", "PET-OMat"]}, {"method": "PET-MAD (a learned potential that was trained on r²SCAN), at its own relaxed structure and not DFT's", "program": "UPET 0.3.1; MACE 0.3.16; ASE 3.30", "calculation": "a look by learned potentials", "values": {"volume": 18.78}, "minus_measured": {"volume": 0.29}, "vCPU_hours": 0.26, "longest_run": "The learned potentials MACE-MPA-0, PET-MAD, PET-OMat and PET-OMATPES, relaxation in each (4 atoms): 41 s on 4 vCPUs (AMD EPYC)", "time_is_shared_with": ["PET-OMATPES", "PET-OMat", "MACE-MPA-0"]}, {"method": "PET-OMat (a learned potential that was trained on PBE), at its own relaxed structure and not DFT's", "program": "UPET 0.3.1; MACE 0.3.16; ASE 3.30", "calculation": "a look by learned potentials", "values": {"volume": 19.01}, "minus_measured": {"volume": 0.52}, "vCPU_hours": 0.26, "longest_run": "The learned potentials MACE-MPA-0, PET-MAD, PET-OMat and PET-OMATPES, relaxation in each (4 atoms): 41 s on 4 vCPUs (AMD EPYC)", "time_is_shared_with": ["PET-MAD", "PET-OMATPES", "MACE-MPA-0"]}, {"method": "PET-OMATPES (a learned potential that was trained on r²SCAN), at its own relaxed structure and not DFT's", "program": "UPET 0.3.1; MACE 0.3.16; ASE 3.30", "calculation": "a look by learned potentials", "values": {"volume": 18.71}, "minus_measured": {"volume": 0.22}, "vCPU_hours": 0.26, "longest_run": "The learned potentials MACE-MPA-0, PET-MAD, PET-OMat and PET-OMATPES, relaxation in each (4 atoms): 41 s on 4 vCPUs (AMD EPYC)", "time_is_shared_with": ["PET-MAD", "PET-OMat", "MACE-MPA-0"]}], "the local density approximation": [{"method": "LDA", "program": "our DFT code", "values": {"volume": 17.7, "a": 7.517}, "minus_measured": {"volume": -0.79, "a": -0.111}, "volume_above_measured_percent": -4.3, "magnetic_order": "none", "vCPU_hours": 0.054, "longest_run": "Our DFT code, LDA single point (6 atoms, 5×5×5 k-mesh, spin-polarised): 7 s on 4 vCPUs (AMD EPYC)"}], "GGAs": [{"method": "AM05", "program": "VASP 6.6.1", "values": {"volume": 18.07, "a": 7.569}, "minus_measured": {"volume": -0.42, "a": -0.059}, "volume_above_measured_percent": -2.3, "magnetic_order": "none"}, {"method": "BLYP", "program": "our DFT code", "values": {"volume": 20.17, "a": 7.852}, "minus_measured": {"volume": 1.68, "a": 0.224}, "volume_above_measured_percent": 9.1, "magnetic_order": "none", "vCPU_hours": 0.057, "longest_run": "Our DFT code, BLYP single point (6 atoms, 5×5×5 k-mesh, spin-polarised): 7 s on 4 vCPUs (AMD EPYC)"}, {"method": "PBE", "program": "VASP 6.6.1", "values": {"volume": 19.01, "a": 7.698}, "minus_measured": {"volume": 0.52, "a": 0.07}, "volume_above_measured_percent": 2.8, "magnetic_order": "none"}, {"method": "PBE", "program": "our DFT code", "values": {"volume": 19.01, "a": 7.698}, "minus_measured": {"volume": 0.52, "a": 0.07}, "volume_above_measured_percent": 2.8, "magnetic_order": "none", "vCPU_hours": 0.063, "longest_run": "Our DFT code, PBE relaxation (6 atoms, 7×7×7 k-mesh, 5 steps): 9 s on 4 vCPUs (AMD EPYC)"}, {"method": "PBEsol", "program": "our DFT code", "values": {"volume": 18.14, "a": 7.579}, "minus_measured": {"volume": -0.35, "a": -0.049}, "volume_above_measured_percent": -1.9, "magnetic_order": "none", "vCPU_hours": 0.052, "longest_run": "Our DFT code, PBEsol single point with band energies (6 atoms, 432 k-points, bands at 72 k-points): 7 s on 4 vCPUs (AMD EPYC)"}, {"method": "PBEsol", "program": "VASP 6.6.1", "values": {"volume": 18.13, "a": 7.578}, "minus_measured": {"volume": -0.36, "a": -0.05}, "volume_above_measured_percent": -1.9, "magnetic_order": "none"}, {"method": "revPBE", "program": "our DFT code", "values": {"volume": 19.33, "a": 7.742}, "minus_measured": {"volume": 0.84, "a": 0.114}, "volume_above_measured_percent": 4.5, "magnetic_order": "none", "vCPU_hours": 0.056, "longest_run": "Our DFT code, revPBE single point (6 atoms, 9×9×9 k-mesh): 7 s on 4 vCPUs (AMD EPYC)"}, {"method": "RPBE", "program": "our DFT code", "values": {"volume": 19.47, "a": 7.759}, "minus_measured": {"volume": 0.98, "a": 0.131}, "volume_above_measured_percent": 5.3, "magnetic_order": "none", "vCPU_hours": 0.056, "longest_run": "Our DFT code, RPBE single point (6 atoms, 5×5×5 k-mesh, spin-polarised): 7 s on 4 vCPUs (AMD EPYC)"}], "GGAs with dispersion forces": [{"method": "BEEF-vdW", "program": "VASP 6.6.1", "values": {"volume": 19.36, "a": 7.745}, "minus_measured": {"volume": 0.87, "a": 0.117}, "volume_above_measured_percent": 4.7, "magnetic_order": "none"}, {"method": "optB86b-vdW", "program": "VASP 6.6.1", "values": {"volume": 18.53, "a": 7.634}, "minus_measured": {"volume": 0.04, "a": 0.006}, "volume_above_measured_percent": 0.2, "magnetic_order": "none"}, {"method": "optB88-vdW", "program": "VASP 6.6.1", "values": {"volume": 18.97, "a": 7.693}, "minus_measured": {"volume": 0.48, "a": 0.065}, "volume_above_measured_percent": 2.6, "magnetic_order": "none"}, {"method": "PBE+D3", "program": "our DFT code", "values": {"volume": 18.33, "a": 7.605}, "minus_measured": {"volume": -0.16, "a": -0.023}, "volume_above_measured_percent": -0.9, "magnetic_order": "none", "vCPU_hours": 0.059, "longest_run": "Our DFT code, PBE+D3 relaxation (6 atoms, 7×7×7 k-mesh, 5 steps): 9 s on 4 vCPUs (AMD EPYC)"}, {"method": "rev-vdW-DF2", "program": "VASP 6.6.1", "values": {"volume": 18.58, "a": 7.64}, "minus_measured": {"volume": 0.09, "a": 0.012}, "volume_above_measured_percent": 0.5, "magnetic_order": "none"}, {"method": "revPBE+D3", "program": "our DFT code", "values": {"volume": 18.07, "a": 7.569}, "minus_measured": {"volume": -0.42, "a": -0.059}, "volume_above_measured_percent": -2.3, "magnetic_order": "none", "vCPU_hours": 0.059, "longest_run": "Our DFT code, revPBE+D3 relaxation (6 atoms, 7×7×7 k-mesh, 5 steps): 10 s on 4 vCPUs (AMD EPYC)"}, {"method": "rVV10", "program": "VASP 6.6.1", "values": {"volume": 19.59, "a": 7.776}, "minus_measured": {"volume": 1.1, "a": 0.148}, "volume_above_measured_percent": 5.9, "magnetic_order": "none"}, {"method": "vdW-DF-cx", "program": "VASP 6.6.1", "values": {"volume": 18.23, "a": 7.591}, "minus_measured": {"volume": -0.26, "a": -0.037}, "volume_above_measured_percent": -1.5, "magnetic_order": "none"}, {"method": "vdW-DF2", "program": "VASP 6.6.1", "values": {"volume": 20.89, "a": 7.944}, "minus_measured": {"volume": 2.4, "a": 0.316}, "volume_above_measured_percent": 13.0, "magnetic_order": "none"}, {"method": "vdW-DF3-opt2", "program": "VASP 6.6.1", "values": {"volume": 18.52, "a": 7.632}, "minus_measured": {"volume": 0.03, "a": 0.004}, "volume_above_measured_percent": 0.2, "magnetic_order": "none"}], "meta-GGAs": [{"method": "LAK", "program": "VASP 6.6.1", "values": {"volume": 19.84, "a": 7.809}, "minus_measured": {"volume": 1.35, "a": 0.181}, "volume_above_measured_percent": 7.3, "magnetic_order": "none"}, {"method": "MS2", "program": "VASP 6.6.1", "values": {"volume": 18.25, "a": 7.595}, "minus_measured": {"volume": -0.24, "a": -0.033}, "volume_above_measured_percent": -1.3, "magnetic_order": "none"}, {"method": "revTPSS", "program": "VASP 6.6.1", "values": {"volume": 18.26, "a": 7.595}, "minus_measured": {"volume": -0.23, "a": -0.033}, "volume_above_measured_percent": -1.3, "magnetic_order": "none"}, {"method": "r²SCAN", "program": "our DFT code", "values": {"volume": 18.66, "a": 7.651}, "minus_measured": {"volume": 0.17, "a": 0.023}, "volume_above_measured_percent": 0.9, "magnetic_order": "none", "vCPU_hours": 0.062, "longest_run": "Our DFT code, r²SCAN relaxation (6 atoms, 7×7×7 k-mesh, 5 steps): 10 s on 4 vCPUs (AMD EPYC)"}, {"method": "r²SCAN", "program": "VASP 6.6.1", "values": {"volume": 18.65, "a": 7.65}, "minus_measured": {"volume": 0.16, "a": 0.022}, "volume_above_measured_percent": 0.9, "magnetic_order": "none"}, {"method": "r²SCAN", "program": "ABINIT 10.8.3", "values": {"volume": 18.73, "a": 7.661}, "minus_measured": {"volume": 0.24, "a": 0.033}, "volume_above_measured_percent": 1.3, "magnetic_order": "none"}, {"method": "r²SCAN+D3", "program": "our DFT code", "values": {"volume": 18.36, "a": 7.609}, "minus_measured": {"volume": -0.13, "a": -0.019}, "volume_above_measured_percent": -0.7, "magnetic_order": "none", "vCPU_hours": 0.066, "longest_run": "Our DFT code, r²SCAN+D3 single point (6 atoms, 5×5×5 k-mesh, spin-polarised): 9 s on 4 vCPUs (AMD EPYC)"}, {"method": "r²SCAN+D4", "program": "our DFT code", "values": {"volume": 18.47, "a": 7.624}, "minus_measured": {"volume": -0.02, "a": -0.004}, "volume_above_measured_percent": -0.2, "magnetic_order": "none", "vCPU_hours": 0.07, "longest_run": "Our DFT code, r²SCAN+D4 single point (6 atoms, 7×7×7 k-mesh, spin-polarised, light settings): 9 s on 4 vCPUs (AMD EPYC)"}, {"method": "r²SCAN+rVV10", "program": "our DFT code", "values": {"volume": 18.42, "a": 7.618}, "minus_measured": {"volume": -0.07, "a": -0.01}, "volume_above_measured_percent": -0.4, "magnetic_order": "none", "vCPU_hours": 0.073, "longest_run": "Our DFT code, r²SCAN+rVV10 relaxation (6 atoms, 7×7×7 k-mesh, 5 steps): 12 s on 4 vCPUs (AMD EPYC)"}, {"method": "SCAN", "program": "VASP 6.6.1", "values": {"volume": 18.45, "a": 7.622}, "minus_measured": {"volume": -0.04, "a": -0.006}, "volume_above_measured_percent": -0.2, "magnetic_order": "none"}], "hybrid functionals": [{"method": "B3LYP", "program": "our DFT code", "values": {"volume": 19.47, "a": 7.76}, "minus_measured": {"volume": 0.98, "a": 0.132}, "volume_above_measured_percent": 5.3, "magnetic_order": "none", "vCPU_hours": 0.77, "longest_run": "Our DFT code, B3LYP relaxation (6 atoms, 5×5×5 k-mesh, 5 steps): 53 s on 16 vCPUs (AMD EPYC)"}, {"method": "HSE06", "program": "our DFT code", "values": {"volume": 18.43, "a": 7.619}, "minus_measured": {"volume": -0.06, "a": -0.009}, "volume_above_measured_percent": -0.4, "magnetic_order": "none", "vCPU_hours": 0.62, "longest_run": "Our DFT code, HSE06 single point (6 atoms, 5×5×5 k-mesh, spin-polarised): 43 s on 16 vCPUs (Intel Xeon)"}, {"method": "HSE06", "program": "VASP 6.6.1", "values": {"volume": 18.45, "a": 7.622}, "minus_measured": {"volume": -0.04, "a": -0.006}, "volume_above_measured_percent": -0.2, "magnetic_order": "ferromagnetic, too faint to trust"}, {"method": "HSE06+D3", "program": "our DFT code", "values": {"volume": 17.5, "a": 7.49}, "minus_measured": {"volume": -0.99, "a": -0.138}, "volume_above_measured_percent": -5.3, "magnetic_order": "none", "vCPU_hours": 1.1, "longest_run": "Our DFT code, HSE06+D3 single point (6 atoms, 5×5×5 k-mesh): 75 s on 16 vCPUs (Intel Xeon)"}, {"method": "HSEsol", "program": "our DFT code", "values": {"volume": 17.91, "a": 7.547}, "minus_measured": {"volume": -0.58, "a": -0.081}, "volume_above_measured_percent": -3.2, "magnetic_order": "none", "vCPU_hours": 0.98, "longest_run": "Our DFT code, HSEsol single point (6 atoms, 5×5×5 k-mesh): 62 s on 16 vCPUs (Intel Xeon)"}, {"method": "PBE0", "program": "our DFT code", "values": {"volume": 18.44, "a": 7.621}, "minus_measured": {"volume": -0.05, "a": -0.007}, "volume_above_measured_percent": -0.3, "magnetic_order": "none", "vCPU_hours": 1.1, "longest_run": "Our DFT code, PBE0 relaxation (6 atoms, 5×5×5 k-mesh, 4 steps): 90 s on 16 vCPUs (AMD EPYC)"}, {"method": "r²SCAN0", "program": "our DFT code", "values": {"volume": 18.28, "a": 7.598}, "minus_measured": {"volume": -0.21, "a": -0.03}, "volume_above_measured_percent": -1.2, "magnetic_order": "none", "vCPU_hours": 0.95, "longest_run": "Our DFT code, r²SCAN0 relaxation (6 atoms, 5×5×5 k-mesh, 5 steps): 84 s on 16 vCPUs (Intel Xeon)"}, {"method": "r²SCANh", "program": "our DFT code", "values": {"volume": 18.5, "a": 7.629}, "minus_measured": {"volume": 0.01, "a": 0.001}, "volume_above_measured_percent": 0.0, "magnetic_order": "none", "vCPU_hours": 1.0, "longest_run": "Our DFT code, r²SCANh relaxation (6 atoms, 5×5×5 k-mesh, 4 steps): 79 s on 16 vCPUs (AMD EPYC)"}]}, "without_a_value": [{"methods": ["r²SCAN-L in VASP"], "why": "Our set-up doesn't run it."}, {"methods": ["OFR2 in VASP"], "why": "Our set-up doesn't run it."}]}